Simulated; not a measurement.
{"formula": "PbCO3", "space_group": "Pnma", "property": "formation and cohesive energy", "units": {"formation energy": "eV per atom", "cohesive energy": "eV per atom"}, "notes": ["A measured enthalpy of formation is usually for about 298 K, and from the elements in their standard states. It includes zero-point motion and the heat that the compound and its elements take up from 0 K, which a calculated formation energy leaves out.", "The measured volume is a single paper's, mostly at room temperature, and other papers' can differ from it by 1 or 2%.", "The starting structure is a measured one from the Crystallography Open Database, with 20 atoms in the primitive cell.", "A method without structure_from relaxed the crystal itself. Its time sums all of its runs on this crystal, with any search of magnetic orders. A method with structure_from starts from that ground state, whose runs its time leaves out, and so does one with relaxed_again_from, which then relaxes the crystal by its own method. Runs on elements and free atoms, which many crystals share, are mostly left out too. Machines differ, so like runs' times can differ severalfold. K-points are counted before symmetry."], "measured": [{"quantity": "enthalpy of formation", "value": -1.457, "conditions": "at 298 K, by acid solution calorimetry, taken here to be of the form with space group Pnma", "source": "Cavallaro, Report of Investigations 6822, 1966"}, {"quantity": "cohesive energy", "value": 4.9, "conditions": "as an enthalpy, which we made from the first enthalpy of formation above and the elements' measured enthalpies of atomisation at 298 K", "source": "for the elements, Cox et al., CODATA Key Values for Thermodynamics, 1989", "remark": "Vibrations, and the free atoms' spin–orbit coupling, usually put such a value below the cohesive energy that is calculated without them, most of all with light or with heavy elements."}], "calculated": {"learned potentials": [{"method": "MACE-MPA-0 (a learned potential that was trained on PBE), at its own relaxed structure and not DFT's", "program": "UPET 0.3.1; MACE 0.3.16; ASE 3.30", "values": {"formation energy": -1.339}, "minus_measured": {"formation energy": 0.118}, "vCPU_hours": 0.47, "longest_run": "The learned potentials MACE-MPA-0, PET-MAD, PET-OMat and PET-OMATPES, relaxation in each (28 atoms): 66 s on 4 vCPUs (AMD EPYC)", "time_is_shared_with": ["PET-MAD", "PET-OMATPES", "PET-OMat"]}, {"method": "PET-MAD (a learned potential that was trained on r²SCAN), at its own relaxed structure and not DFT's", "program": "UPET 0.3.1; MACE 0.3.16; ASE 3.30", "values": {"formation energy": -1.498}, "minus_measured": {"formation energy": -0.041}, "vCPU_hours": 0.47, "longest_run": "The learned potentials MACE-MPA-0, PET-MAD, PET-OMat and PET-OMATPES, relaxation in each (28 atoms): 66 s on 4 vCPUs (AMD EPYC)", "time_is_shared_with": ["PET-OMATPES", "PET-OMat", "MACE-MPA-0"]}, {"method": "PET-OMat (a learned potential that was trained on PBE), at its own relaxed structure and not DFT's", "program": "UPET 0.3.1; MACE 0.3.16; ASE 3.30", "values": {"formation energy": -1.394}, "minus_measured": {"formation energy": 0.063}, "vCPU_hours": 0.47, "longest_run": "The learned potentials MACE-MPA-0, PET-MAD, PET-OMat and PET-OMATPES, relaxation in each (28 atoms): 66 s on 4 vCPUs (AMD EPYC)", "time_is_shared_with": ["PET-MAD", "PET-OMATPES", "MACE-MPA-0"]}, {"method": "PET-OMATPES (a learned potential that was trained on r²SCAN), at its own relaxed structure and not DFT's", "program": "UPET 0.3.1; MACE 0.3.16; ASE 3.30", "values": {"formation energy": -1.458}, "minus_measured": {"formation energy": -0.001}, "vCPU_hours": 0.47, "longest_run": "The learned potentials MACE-MPA-0, PET-MAD, PET-OMat and PET-OMATPES, relaxation in each (28 atoms): 66 s on 4 vCPUs (AMD EPYC)", "time_is_shared_with": ["PET-MAD", "PET-OMat", "MACE-MPA-0"]}], "the local density approximation": [{"method": "LDA", "program": "our DFT code", "notes": ["Its PAW files were made for PBE, and in tests two programs' LDA formation energies typically differed by 0.01 eV per atom, and by 0.02 in oxides."], "values": {"formation energy": -1.633}, "minus_measured": {"formation energy": -0.176}, "volume_above_measured_percent": -6.0, "vCPU_hours": 0.092, "longest_run": "Our DFT code, LDA relaxation (20 atoms, 36 k-points, 10 steps): 22 s on 4 vCPUs (Intel Xeon)"}], "GGAs": [{"method": "BLYP", "program": "our DFT code", "values": {"formation energy": -1.414}, "minus_measured": {"formation energy": 0.043}, "volume_above_measured_percent": 9.1, "vCPU_hours": 0.09, "longest_run": "Our DFT code, BLYP relaxation (20 atoms, 36 k-points, 10 steps): 18 s on 4 vCPUs (Intel Xeon)"}, {"method": "PBE", "program": "VASP 6.6.1", "values": {"formation energy": -1.391}, "minus_measured": {"formation energy": 0.066}, "volume_above_measured_percent": 4.7}, {"method": "PBE", "program": "our DFT code", "values": {"formation energy": -1.393}, "minus_measured": {"formation energy": 0.064}, "volume_above_measured_percent": 4.6, "vCPU_hours": 0.098, "longest_run": "Our DFT code, PBE relaxation (20 atoms, 36 k-points, 10 steps): 20 s on 4 vCPUs (Intel Xeon)"}, {"method": "PBEsol", "program": "our DFT code", "values": {"formation energy": -1.442}, "minus_measured": {"formation energy": 0.015}, "volume_above_measured_percent": -1.3, "vCPU_hours": 0.11, "longest_run": "Our DFT code, PBEsol relaxation (20 atoms, 36 k-points, 9 steps): 21 s on 4 vCPUs (Intel Xeon)"}, {"method": "PBEsol", "program": "VASP 6.6.1", "values": {"formation energy": -1.442}, "minus_measured": {"formation energy": 0.015}, "volume_above_measured_percent": -1.2}, {"method": "revPBE", "program": "our DFT code", "values": {"formation energy": -1.288}, "minus_measured": {"formation energy": 0.169}, "volume_above_measured_percent": 9.8, "vCPU_hours": 0.14, "longest_run": "Our DFT code, revPBE relaxation (20 atoms, 36 k-points, 11 steps): 26 s on 4 vCPUs (Intel Xeon)"}, {"method": "RPBE", "program": "our DFT code", "values": {"formation energy": -1.294}, "minus_measured": {"formation energy": 0.163}, "volume_above_measured_percent": 13.3, "vCPU_hours": 0.13, "longest_run": "Our DFT code, RPBE relaxation (20 atoms, 36 k-points, 13 steps): 25 s on 4 vCPUs (Intel Xeon)"}], "GGAs with dispersion forces": [{"method": "BEEF-vdW", "program": "VASP 6.6.1", "values": {"formation energy": -1.421}, "minus_measured": {"formation energy": 0.036}, "volume_above_measured_percent": 6.8}, {"method": "optB86b-vdW", "program": "VASP 6.6.1", "values": {"formation energy": -1.495}, "minus_measured": {"formation energy": -0.038}, "volume_above_measured_percent": -0.1}, {"method": "optB88-vdW", "program": "VASP 6.6.1", "values": {"formation energy": -1.53}, "minus_measured": {"formation energy": -0.073}, "volume_above_measured_percent": 0.9}, {"method": "PBE+D3", "program": "our DFT code", "caution": "Some of these results are doubtful; see the notes after them.", "values": {"formation energy": -1.439}, "minus_measured": {"formation energy": 0.018}, "volume_above_measured_percent": 5.2, "vCPU_hours": 0.097, "longest_run": "Our DFT code, PBE+D3 relaxation (20 atoms, 36 k-points, 13 steps): 23 s on 4 vCPUs (Intel Xeon)", "notes_on_the_results": {"notes": ["D3's coefficients change steeply with this crystal's size, which may have given it a false cell, energy, modulus or magnetic order."]}}, {"method": "rev-vdW-DF2", "program": "VASP 6.6.1", "values": {"formation energy": -1.483}, "minus_measured": {"formation energy": -0.026}, "volume_above_measured_percent": 0.5}, {"method": "revPBE+D3", "program": "our DFT code", "caution": "Some of these results are doubtful; see the notes after them.", "values": {"formation energy": -1.388}, "minus_measured": {"formation energy": 0.069}, "volume_above_measured_percent": 6.3, "vCPU_hours": 0.11, "longest_run": "Our DFT code, revPBE+D3 relaxation (20 atoms, 36 k-points, 11 steps): 19 s on 4 vCPUs (Intel Xeon)", "notes_on_the_results": {"notes": ["D3's coefficients change steeply with this crystal's size, which may have given it a false cell, energy, modulus or magnetic order."]}}, {"method": "rVV10", "program": "VASP 6.6.1", "values": {"formation energy": -1.505}, "minus_measured": {"formation energy": -0.048}, "volume_above_measured_percent": 2.2}, {"method": "vdW-DF-cx", "program": "VASP 6.6.1", "values": {"formation energy": -1.45}, "minus_measured": {"formation energy": 0.007}, "volume_above_measured_percent": -1.1}, {"method": "vdW-DF2", "program": "VASP 6.6.1", "values": {"formation energy": -1.537}, "minus_measured": {"formation energy": -0.08}, "volume_above_measured_percent": 8.3}, {"method": "vdW-DF3-opt2", "program": "VASP 6.6.1", "values": {"formation energy": -1.509}, "minus_measured": {"formation energy": -0.052}, "volume_above_measured_percent": -0.3}, {"method": "BEEF-vdW, with its ensemble's spread", "program": "VASP 6.6.1", "relaxed_again_from": "r²SCAN", "uncertainty_of_the_calculation": {"formation energy": 0.14}, "values": {"formation energy": -1.421}, "minus_measured": {"formation energy": 0.036}}], "meta-GGAs": [{"method": "LAK", "program": "VASP 6.6.1", "values": {"formation energy": -1.574}, "minus_measured": {"formation energy": -0.117}, "volume_above_measured_percent": 3.6}, {"method": "MS2", "program": "VASP 6.6.1", "values": {"formation energy": -1.351}, "minus_measured": {"formation energy": 0.106}, "volume_above_measured_percent": -0.7}, {"method": "revTPSS", "program": "VASP 6.6.1", "notes": ["In our tests this functional took one or more elements, which it isn't run on, to energies that seem too low by over 0.1 eV per atom. A compound could do the same."], "values": {"formation energy": -1.354}, "minus_measured": {"formation energy": 0.103}, "volume_above_measured_percent": 0.7}, {"method": "r²SCAN", "program": "our DFT code", "values": {"formation energy": -1.494, "cohesive energy": 5.28}, "minus_measured": {"formation energy": -0.037, "cohesive energy": 0.38}, "volume_above_measured_percent": -0.1, "vCPU_hours": 0.16, "longest_run": "Our DFT code, r²SCAN relaxation (20 atoms, 36 k-points, 9 steps): 25 s on 4 vCPUs (Intel Xeon)"}, {"method": "r²SCAN", "program": "VASP 6.6.1", "values": {"formation energy": -1.492, "cohesive energy": 5.26}, "minus_measured": {"formation energy": -0.035, "cohesive energy": 0.36}, "volume_above_measured_percent": 0.0}, {"method": "r²SCAN", "program": "ABINIT 10.8.3", "notes": ["With this program's PAW files, the formation energies of some oxides, nitrides and fluorides lay 0.04 to 0.07 eV per atom from another program's in tests."], "values": {"formation energy": -1.491}, "minus_measured": {"formation energy": -0.034}, "volume_above_measured_percent": 0.1}, {"method": "r²SCAN+D3", "program": "our DFT code", "values": {"formation energy": -1.512}, "minus_measured": {"formation energy": -0.055}, "volume_above_measured_percent": -1.2, "vCPU_hours": 0.14, "longest_run": "Our DFT code, r²SCAN+D3 relaxation (20 atoms, 36 k-points, 10 steps): 28 s on 4 vCPUs (Intel Xeon)"}, {"method": "r²SCAN+D4", "program": "our DFT code", "values": {"formation energy": -1.528}, "minus_measured": {"formation energy": -0.071}, "volume_above_measured_percent": -1.3, "vCPU_hours": 0.14, "longest_run": "Our DFT code, r²SCAN+D4 relaxation (20 atoms, 36 k-points, 10 steps): 23 s on 4 vCPUs (Intel Xeon)"}, {"method": "r²SCAN+rVV10", "program": "our DFT code", "values": {"formation energy": -1.531, "cohesive energy": 5.4}, "minus_measured": {"formation energy": -0.074, "cohesive energy": 0.5}, "volume_above_measured_percent": -2.3, "vCPU_hours": 0.2, "longest_run": "Our DFT code, r²SCAN+rVV10 relaxation (20 atoms, 150 k-points, 2 steps): 18 s on 16 vCPUs (Intel Xeon)"}, {"method": "SCAN", "program": "VASP 6.6.1", "values": {"formation energy": -1.467}, "minus_measured": {"formation energy": -0.01}, "volume_above_measured_percent": -1.0}, {"method": "r²SCAN+rVV10, corrected for spin–orbit coupling", "program": "our DFT code", "structure_from": "r²SCAN+rVV10", "spin_orbit_shift_from": {"formation energy": "r²SCAN+rVV10+SOC in our DFT code", "cohesive energy": "r²SCAN+rVV10+SOC in our DFT code"}, "values": {"formation energy": -1.458}, "minus_measured": {"formation energy": -0.001}, "vCPU_hours": 0.1, "longest_run": "Our DFT code, r²SCAN+rVV10+SOC single point with band energies (20 atoms, 24 k-points, bands at 13 k-points): 12 s on 16 vCPUs (Intel Xeon)"}, {"method": "r²SCAN, corrected for spin–orbit coupling", "program": "our DFT code", "structure_from": "r²SCAN", "spin_orbit_shift_from": {"formation energy": "r²SCAN+SOC in our DFT code", "cohesive energy": "r²SCAN+SOC in our DFT code"}, "values": {"formation energy": -1.42}, "minus_measured": {"formation energy": 0.037}, "vCPU_hours": 0.12, "longest_run": "Our DFT code, r²SCAN+SOC single point with band energies (20 atoms, 24 k-points, bands at 14 k-points): 15 s on 16 vCPUs (AMD EPYC)"}], "hybrid functionals": [{"method": "B3LYP", "program": "our DFT code", "values": {"formation energy": -1.467}, "minus_measured": {"formation energy": -0.01}, "volume_above_measured_percent": 5.5, "vCPU_hours": 0.53, "longest_run": "Our DFT code, B3LYP relaxation (20 atoms, 18 k-points, 9 steps): 67 s on 16 vCPUs (Intel Xeon)"}, {"method": "HSE06", "program": "our DFT code", "values": {"formation energy": -1.398}, "minus_measured": {"formation energy": 0.059}, "volume_above_measured_percent": 1.8, "vCPU_hours": 0.55, "longest_run": "Our DFT code, HSE06 relaxation (20 atoms, 18 k-points, 9 steps): 61 s on 16 vCPUs (Intel Xeon)"}, {"method": "HSE06", "program": "VASP 6.6.1", "values": {"formation energy": -1.407}, "minus_measured": {"formation energy": 0.05}, "volume_above_measured_percent": 1.7}, {"method": "HSE06+D3", "program": "our DFT code", "caution": "Some of these results are doubtful; see the notes after them.", "values": {"formation energy": -1.421}, "minus_measured": {"formation energy": 0.036}, "volume_above_measured_percent": -0.8, "vCPU_hours": 0.44, "longest_run": "Our DFT code, HSE06+D3 relaxation (20 atoms, 18 k-points, 7 steps): 31 s on 16 vCPUs (AMD EPYC)", "notes_on_the_results": {"notes": ["D3's coefficients change steeply with this crystal's size, which may have given it a false cell, energy, modulus or magnetic order."]}}, {"method": "HSEsol", "program": "our DFT code", "values": {"formation energy": -1.441}, "minus_measured": {"formation energy": 0.016}, "volume_above_measured_percent": -2.4, "vCPU_hours": 1.0, "longest_run": "Our DFT code, HSEsol relaxation (20 atoms, 18 k-points, 8 steps): 2.8 min on 16 vCPUs (AMD EPYC)"}, {"method": "PBE0", "program": "our DFT code", "values": {"formation energy": -1.411}, "minus_measured": {"formation energy": 0.046}, "volume_above_measured_percent": 1.6, "vCPU_hours": 0.47, "longest_run": "Our DFT code, PBE0 relaxation (20 atoms, 18 k-points, 9 steps): 53 s on 16 vCPUs (AMD EPYC)"}, {"method": "r²SCAN0", "program": "our DFT code", "values": {"formation energy": -1.482}, "minus_measured": {"formation energy": -0.025}, "volume_above_measured_percent": -1.1, "vCPU_hours": 0.46, "longest_run": "Our DFT code, r²SCAN0 relaxation (20 atoms, 18 k-points, 8 steps): 47 s on 16 vCPUs (AMD EPYC)"}, {"method": "r²SCANh", "program": "our DFT code", "values": {"formation energy": -1.488}, "minus_measured": {"formation energy": -0.031}, "volume_above_measured_percent": -0.6, "vCPU_hours": 0.36, "longest_run": "Our DFT code, r²SCANh relaxation (20 atoms, 18 k-points, 6 steps): 26 s on 16 vCPUs (AMD EPYC)"}, {"method": "HSE06, corrected for spin–orbit coupling", "program": "our DFT code", "structure_from": "HSE06", "spin_orbit_shift_from": {"formation energy": "r²SCAN+SOC in our DFT code"}, "values": {"formation energy": -1.325}, "minus_measured": {"formation energy": 0.132}, "vCPU_hours": 0.61, "longest_run": "Our DFT code, HSE06+SOC single point with band energies (20 atoms, 18 k-points, bands at 1 k-point): 2.0 min on 16 vCPUs (Intel Xeon)"}], "the RPA": [{"method": "RPA", "program": "VASP 6.6.1", "structure_from": "r²SCAN", "uncertainty_of_the_calculation": {"formation energy": 0.03, "cohesive energy": 0.05}, "notes": ["The RPA's orbitals, r²SCAN's and not PBEsol's, were chosen here partly because they matched measured energies and volumes slightly better, in tests that may have included this crystal."], "values": {"formation energy": -1.48, "cohesive energy": 4.97}, "minus_measured": {"formation energy": -0.02, "cohesive energy": 0.07}}], "quantum Monte Carlo and coupled clusters": [{"method": "diffusion Monte Carlo", "program": "QMCPACK 4.4.0; Quantum ESPRESSO 7.5", "structure_from": "r²SCAN", "uncertainty_of_the_calculation": {"cohesive energy": 0.07}, "notes": ["In our tests, compounds of Ga, Ge, In, Sn, Pb and Bi, whose pseudopotentials have the outer d shell in the core, were bound from 0.5 eV too strongly to 1.2 too weakly for each such atom, so the cohesive energy of PbCO₃ may be off by up to 0.24 eV per atom, beyond its error.", "Spin–orbit coupling, which is left out, lowers the free atoms by about 0.29 eV per atom, by measured or calculated levels, so the cohesive energy of PbCO₃ is too high by up to about that much, here and in a functional alike."], "values": {"cohesive energy": 5.27}, "minus_measured": {"cohesive energy": 0.37}}]}, "without_a_value": [{"methods": ["AM05 in VASP"], "why": "It ran, and gave no value of this that we count. Its report says: Elemental C couldn't be calculated in AM05, so there is no formation energy."}, {"methods": ["r²SCAN-L in VASP"], "why": "Our set-up doesn't run it."}, {"methods": ["OFR2 in VASP"], "why": "Our set-up doesn't run it."}, {"methods": ["AFQMC on cohesion, on r²SCAN in our DFT code"], "why": "Our set-up doesn't run it: Its cell has over 96 electrons to be walked, which is too many for the memory that a run is given here, in the larger basis that a cohesive energy needs."}]}